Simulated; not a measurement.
{"formula": "Cr3Ga", "space_group": "Pm-3n", "property": "cell", "units": {"volume": "Å³ per atom", "a": "Å"}, "notes": ["The measured volume is a single paper's, mostly at room temperature, and other papers' can differ from it by 1 or 2%.", "A calculated cell leaves out zero-point and thermal expansion, unless its method names them.", "The starting structure is a measured one from the Crystallography Open Database, with 8 atoms in the primitive cell.", "Each ground state has the lowest of a few collinear magnetic orders, which needn't be the real crystal's.", "A method without structure_from relaxed the crystal itself. Its time sums all of its runs on this crystal, with any search of magnetic orders. A method with structure_from starts from that ground state, whose runs its time leaves out, and so does one with relaxed_again_from, which then relaxes the crystal by its own method. Runs on elements and free atoms, which many crystals share, are mostly left out too. Machines differ, so like runs' times can differ severalfold. K-points are counted before symmetry."], "measured": [{"quantity": "volume", "value": 12.58, "conditions": "at an unlisted temperature", "source": "Girgis, Journal of the Less-Common Metals 65, 1, 1979; COD 1524415"}, {"quantity": "a", "value": 4.652, "conditions": "at an unlisted temperature", "source": "Girgis, Journal of the Less-Common Metals 65, 1, 1979; COD 1524415"}], "calculated": {"learned potentials": [{"method": "MACE-MPA-0 (a learned potential that was trained on PBE), at its own relaxed structure and not DFT's", "program": "UPET 0.3.1; MACE 0.3.16; ASE 3.30", "calculation": "a look by learned potentials", "values": {"volume": 12.27}, "minus_measured": {"volume": -0.31}, "vCPU_hours": 0.17, "longest_run": "The learned potentials MACE-MPA-0, PET-MAD, PET-OMat and PET-OMATPES, relaxation in each (1 atom): 23 s on 4 vCPUs (AMD EPYC)", "time_is_shared_with": ["PET-OMATPES", "PET-OMat"]}, {"method": "PET-OMat (a learned potential that was trained on PBE), at its own relaxed structure and not DFT's", "program": "UPET 0.3.1; MACE 0.3.16; ASE 3.30", "calculation": "a look by learned potentials", "values": {"volume": 12.09}, "minus_measured": {"volume": -0.49}, "vCPU_hours": 0.17, "longest_run": "The learned potentials MACE-MPA-0, PET-MAD, PET-OMat and PET-OMATPES, relaxation in each (1 atom): 23 s on 4 vCPUs (AMD EPYC)", "time_is_shared_with": ["PET-OMATPES", "MACE-MPA-0"]}, {"method": "PET-OMATPES (a learned potential that was trained on r²SCAN), at its own relaxed structure and not DFT's", "program": "UPET 0.3.1; MACE 0.3.16; ASE 3.30", "calculation": "a look by learned potentials", "values": {"volume": 11.81}, "minus_measured": {"volume": -0.77}, "vCPU_hours": 0.17, "longest_run": "The learned potentials MACE-MPA-0, PET-MAD, PET-OMat and PET-OMATPES, relaxation in each (1 atom): 23 s on 4 vCPUs (AMD EPYC)", "time_is_shared_with": ["PET-OMat", "MACE-MPA-0"]}], "the local density approximation": [{"method": "LDA", "program": "our DFT code", "values": {"volume": 11.32, "a": 4.491}, "minus_measured": {"volume": -1.26, "a": -0.161}, "volume_above_measured_percent": -10.0, "magnetic_order": "none", "vCPU_hours": 0.39, "longest_run": "Our DFT code, LDA single point (16 atoms, 250 k-points, spin-polarised, light settings): 40 s on 4 vCPUs (Intel Xeon)"}], "GGAs": [{"method": "AM05", "program": "VASP 6.6.1", "values": {"volume": 11.63, "a": 4.531}, "minus_measured": {"volume": -0.95, "a": -0.121}, "volume_above_measured_percent": -7.6, "magnetic_order": "none"}, {"method": "BLYP", "program": "our DFT code", "values": {"volume": 12.55, "a": 4.648}, "minus_measured": {"volume": -0.03, "a": -0.004}, "volume_above_measured_percent": -0.2, "magnetic_order": "none", "vCPU_hours": 0.87, "longest_run": "Our DFT code, BLYP single point (16 atoms, 250 k-points, spin-polarised, light settings): 67 s on 4 vCPUs (AMD EPYC)"}, {"method": "PBE", "program": "VASP 6.6.1", "values": {"volume": 12.12, "a": 4.594}, "minus_measured": {"volume": -0.46, "a": -0.058}, "volume_above_measured_percent": -3.7, "magnetic_order": "none"}, {"method": "PBE", "program": "our DFT code", "values": {"volume": 12.1, "a": 4.592}, "minus_measured": {"volume": -0.48, "a": -0.06}, "volume_above_measured_percent": -3.8, "magnetic_order": "none", "vCPU_hours": 0.53, "longest_run": "Our DFT code, PBE single point (16 atoms, 250 k-points, spin-polarised, light settings): 39 s on 4 vCPUs (Intel Xeon)"}, {"method": "PBEsol", "program": "our DFT code", "values": {"volume": 11.66, "a": 4.535}, "minus_measured": {"volume": -0.92, "a": -0.117}, "volume_above_measured_percent": -7.4, "magnetic_order": "none", "vCPU_hours": 0.46, "longest_run": "Our DFT code, PBEsol single point (16 atoms, 250 k-points, spin-polarised, light settings): 53 s on 4 vCPUs (AMD EPYC)"}, {"method": "PBEsol", "program": "VASP 6.6.1", "values": {"volume": 11.66, "a": 4.536}, "minus_measured": {"volume": -0.92, "a": -0.116}, "volume_above_measured_percent": -7.3, "magnetic_order": "none"}, {"method": "revPBE", "program": "our DFT code", "values": {"volume": 12.3, "a": 4.617}, "minus_measured": {"volume": -0.28, "a": -0.035}, "volume_above_measured_percent": -2.3, "magnetic_order": "none", "vCPU_hours": 0.69, "longest_run": "Our DFT code, revPBE single point (16 atoms, 250 k-points, spin-polarised, light settings): 59 s on 4 vCPUs (Intel Xeon)"}, {"method": "RPBE", "program": "our DFT code", "values": {"volume": 12.38, "a": 4.626}, "minus_measured": {"volume": -0.2, "a": -0.026}, "volume_above_measured_percent": -1.6, "magnetic_order": "none", "vCPU_hours": 0.89, "longest_run": "Our DFT code, RPBE single point (16 atoms, 250 k-points, spin-polarised, light settings): 89 s on 4 vCPUs (Intel Xeon)"}], "GGAs with dispersion forces": [{"method": "BEEF-vdW", "program": "VASP 6.6.1", "values": {"volume": 12.2, "a": 4.604}, "minus_measured": {"volume": -0.38, "a": -0.048}, "volume_above_measured_percent": -3.1, "magnetic_order": "none"}, {"method": "optB86b-vdW", "program": "VASP 6.6.1", "values": {"volume": 11.85, "a": 4.56}, "minus_measured": {"volume": -0.73, "a": -0.092}, "volume_above_measured_percent": -5.8, "magnetic_order": "none"}, {"method": "optB88-vdW", "program": "VASP 6.6.1", "values": {"volume": 12.02, "a": 4.581}, "minus_measured": {"volume": -0.56, "a": -0.071}, "volume_above_measured_percent": -4.5, "magnetic_order": "none"}, {"method": "PBE+D3", "program": "our DFT code", "values": {"volume": 11.75, "a": 4.547}, "minus_measured": {"volume": -0.83, "a": -0.105}, "volume_above_measured_percent": -6.6, "magnetic_order": "none", "vCPU_hours": 0.52, "longest_run": "Our DFT code, PBE+D3 single point (16 atoms, 250 k-points, spin-polarised, light settings): 47 s on 4 vCPUs (Intel Xeon)"}, {"method": "rev-vdW-DF2", "program": "VASP 6.6.1", "values": {"volume": 11.89, "a": 4.564}, "minus_measured": {"volume": -0.69, "a": -0.088}, "volume_above_measured_percent": -5.6, "magnetic_order": "none"}, {"method": "revPBE+D3", "program": "our DFT code", "values": {"volume": 11.61, "a": 4.529}, "minus_measured": {"volume": -0.97, "a": -0.123}, "volume_above_measured_percent": -7.7, "magnetic_order": "none", "vCPU_hours": 0.69, "longest_run": "Our DFT code, revPBE+D3 single point (16 atoms, 250 k-points, spin-polarised, light settings): 48 s on 4 vCPUs (Intel Xeon)"}, {"method": "rVV10", "program": "VASP 6.6.1", "values": {"volume": 12.26, "a": 4.612}, "minus_measured": {"volume": -0.32, "a": -0.04}, "volume_above_measured_percent": -2.5, "magnetic_order": "none"}, {"method": "vdW-DF-cx", "program": "VASP 6.6.1", "values": {"volume": 11.72, "a": 4.544}, "minus_measured": {"volume": -0.86, "a": -0.108}, "volume_above_measured_percent": -6.8, "magnetic_order": "none"}, {"method": "vdW-DF2", "program": "VASP 6.6.1", "values": {"volume": 12.8, "a": 4.679}, "minus_measured": {"volume": 0.22, "a": 0.027}, "volume_above_measured_percent": 1.7, "magnetic_order": "none"}, {"method": "vdW-DF3-opt2", "program": "VASP 6.6.1", "values": {"volume": 11.84, "a": 4.558}, "minus_measured": {"volume": -0.74, "a": -0.094}, "volume_above_measured_percent": -5.9, "magnetic_order": "none"}], "meta-GGAs": [{"method": "LAK", "program": "VASP 6.6.1", "values": {"volume": 15.08, "a": 4.941}, "minus_measured": {"volume": 2.5, "a": 0.289}, "volume_above_measured_percent": 19.8, "magnetic_order": "antiferromagnetic"}, {"method": "MS2", "program": "VASP 6.6.1", "notes": ["In our tests on magnetic metals, MS2's runs in VASP on one structure settled in states up to 0.17 eV per atom apart."], "values": {"volume": 12.05, "a": 4.585}, "minus_measured": {"volume": -0.53, "a": -0.067}, "volume_above_measured_percent": -4.2, "magnetic_order": "antiferromagnetic"}, {"method": "OFR2", "program": "VASP 6.6.1", "values": {"volume": 11.7, "a": 4.541}, "minus_measured": {"volume": -0.88, "a": -0.111}, "volume_above_measured_percent": -7.0, "magnetic_order": "none"}, {"method": "revTPSS", "program": "VASP 6.6.1", "values": {"volume": 11.72, "a": 4.543}, "minus_measured": {"volume": -0.86, "a": -0.109}, "volume_above_measured_percent": -6.9, "magnetic_order": "none"}, {"method": "r²SCAN", "program": "our DFT code", "values": {"volume": 14.34, "a": 4.859}, "minus_measured": {"volume": 1.76, "a": 0.207}, "volume_above_measured_percent": 13.9, "magnetic_order": "antiferromagnetic", "vCPU_hours": 1.6, "longest_run": "Our DFT code, r²SCAN single point (16 atoms, 250 k-points, spin-polarised, light settings): 35 s on 4 vCPUs (AMD EPYC)"}, {"method": "r²SCAN", "program": "VASP 6.6.1", "values": {"volume": 14.39, "a": 4.864}, "minus_measured": {"volume": 1.81, "a": 0.212}, "volume_above_measured_percent": 14.3, "magnetic_order": "antiferromagnetic"}, {"method": "r²SCAN", "program": "ABINIT 10.8.3", "values": {"volume": 14.41, "a": 4.867}, "minus_measured": {"volume": 1.83, "a": 0.215}, "volume_above_measured_percent": 14.5, "magnetic_order": "antiferromagnetic"}, {"method": "r²SCAN+D3", "program": "our DFT code", "values": {"volume": 14.02, "a": 4.822}, "minus_measured": {"volume": 1.44, "a": 0.17}, "volume_above_measured_percent": 11.4, "magnetic_order": "antiferromagnetic", "vCPU_hours": 2.1, "longest_run": "Our DFT code, r²SCAN+D3 relaxation (16 atoms, 180 k-points, spin-polarised, 8 steps): 56 s on 16 vCPUs (Intel Xeon)"}, {"method": "r²SCAN+D4", "program": "our DFT code", "values": {"volume": 14.12, "a": 4.834}, "minus_measured": {"volume": 1.54, "a": 0.182}, "volume_above_measured_percent": 12.2, "magnetic_order": "antiferromagnetic", "vCPU_hours": 2.0, "longest_run": "Our DFT code, r²SCAN+D4 single point (16 atoms, 250 k-points, spin-polarised, light settings): 49 s on 4 vCPUs (Intel Xeon)"}, {"method": "r²SCAN+rVV10", "program": "our DFT code", "values": {"volume": 14.11, "a": 4.833}, "minus_measured": {"volume": 1.53, "a": 0.181}, "volume_above_measured_percent": 12.1, "magnetic_order": "antiferromagnetic", "vCPU_hours": 2.0, "longest_run": "Our DFT code, r²SCAN+rVV10 single point (8 atoms, 500 k-points, spin-polarised, light settings): 29 s on 4 vCPUs (Intel Xeon)"}, {"method": "r²SCAN-L", "program": "VASP 6.6.1", "caution": "Some of these results are doubtful; see the notes after them.", "values": {"volume": 11.96, "a": 4.574}, "minus_measured": {"volume": -0.62, "a": -0.078}, "volume_above_measured_percent": -5.0, "magnetic_order": "none", "notes_on_the_results": {"notes": ["Magnetism: no moments. But a rougher run with a net moment of 1 μB held in the primitive cell lay 16.4 meV per atom lower, so a state with moments probably lies lower."]}}, {"method": "SCAN", "program": "VASP 6.6.1", "values": {"volume": 14.04, "a": 4.825}, "minus_measured": {"volume": 1.46, "a": 0.173}, "volume_above_measured_percent": 11.6, "magnetic_order": "antiferromagnetic"}], "hybrid functionals": [{"method": "B3LYP", "program": "our DFT code", "values": {"volume": 15.78, "a": 5.016}, "minus_measured": {"volume": 3.2, "a": 0.364}, "volume_above_measured_percent": 25.4, "magnetic_order": "antiferromagnetic", "vCPU_hours": 5.0, "longest_run": "Our DFT code, B3LYP relaxation (8 atoms, 128 k-points, spin-polarised, 6 steps): 8.4 min on 16 vCPUs (AMD EPYC)"}, {"method": "HSE06", "program": "our DFT code", "values": {"volume": 15.53, "a": 4.99}, "minus_measured": {"volume": 2.95, "a": 0.338}, "volume_above_measured_percent": 23.4, "magnetic_order": "antiferromagnetic", "vCPU_hours": 3.6, "longest_run": "Our DFT code, HSE06 relaxation (8 atoms, 128 k-points, spin-polarised, 6 steps): 4.5 min on 16 vCPUs (AMD EPYC)"}, {"method": "HSE06+D3", "program": "our DFT code", "values": {"volume": 14.62, "a": 4.891}, "minus_measured": {"volume": 2.04, "a": 0.239}, "volume_above_measured_percent": 16.2, "magnetic_order": "antiferromagnetic", "vCPU_hours": 5.8, "longest_run": "Our DFT code, HSE06+D3 relaxation (8 atoms, 128 k-points, spin-polarised, 4 steps): 10 min on 16 vCPUs (Intel Xeon)"}, {"method": "HSEsol", "program": "our DFT code", "values": {"volume": 14.83, "a": 4.914}, "minus_measured": {"volume": 2.25, "a": 0.262}, "volume_above_measured_percent": 17.9, "magnetic_order": "antiferromagnetic", "vCPU_hours": 4.0, "longest_run": "Our DFT code, HSEsol relaxation (8 atoms, 128 k-points, spin-polarised, 4 steps): 5.6 min on 16 vCPUs (AMD EPYC)"}, {"method": "PBE0", "program": "our DFT code", "values": {"volume": 15.47, "a": 4.984}, "minus_measured": {"volume": 2.89, "a": 0.332}, "volume_above_measured_percent": 22.9, "magnetic_order": "antiferromagnetic", "vCPU_hours": 8.7, "longest_run": "Our DFT code, PBE0 relaxation (8 atoms, 128 k-points, spin-polarised, 8 steps): 21 min on 16 vCPUs (Intel Xeon)"}, {"method": "r²SCAN0", "program": "our DFT code", "values": {"volume": 15.68, "a": 5.006}, "minus_measured": {"volume": 3.1, "a": 0.354}, "volume_above_measured_percent": 24.6, "magnetic_order": "antiferromagnetic", "vCPU_hours": 5.6, "longest_run": "Our DFT code, r²SCAN0 relaxation (8 atoms, 128 k-points, spin-polarised, 5 steps): 9.5 min on 16 vCPUs (Intel Xeon)"}, {"method": "r²SCANh", "program": "our DFT code", "values": {"volume": 15.05, "a": 4.938}, "minus_measured": {"volume": 2.47, "a": 0.286}, "volume_above_measured_percent": 19.6, "magnetic_order": "antiferromagnetic", "vCPU_hours": 4.6, "longest_run": "Our DFT code, r²SCANh relaxation (8 atoms, 128 k-points, spin-polarised, 6 steps): 7.4 min on 16 vCPUs (Intel Xeon)"}]}, "without_a_value": [{"methods": ["PBE+U in our DFT code"], "why": "Our set-up doesn't run it: PBE+U's Hubbard U and elements' energies were fitted to oxides, and don't hold in an alloy."}]}